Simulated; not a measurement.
{"formula": "ScAu", "space_group": "Pm-3m", "property": "cell", "units": {"volume": "Å³ per atom", "a": "Å"}, "notes": ["The measured volume is a single paper's, mostly at room temperature, and other papers' can differ from it by 1 or 2%.", "A calculated cell leaves out zero-point and thermal expansion, unless its method names them.", "The starting structure is a measured one from the Crystallography Open Database, with 2 atoms in the primitive cell.", "A method without structure_from relaxed the crystal itself. Its time sums all of its runs on this crystal, with any search of magnetic orders. A method with structure_from starts from that ground state, whose runs its time leaves out, and so does one with relaxed_again_from, which then relaxes the crystal by its own method. Runs on elements and free atoms, which many crystals share, are mostly left out too. Machines differ, so like runs' times can differ severalfold. K-points are counted before symmetry."], "measured": [{"quantity": "volume", "value": 19.14, "conditions": "at an unlisted temperature", "source": "Transactions of the Metallurgical Society of AIME 224, 1082, 1962; COD 1510291"}, {"quantity": "a", "value": 3.37, "conditions": "at an unlisted temperature", "source": "Transactions of the Metallurgical Society of AIME 224, 1082, 1962; COD 1510291"}], "calculated": {"learned potentials": [{"method": "MACE-MPA-0 (a learned potential that was trained on PBE), at its own relaxed structure and not DFT's", "program": "UPET 0.3.1; MACE 0.3.16; ASE 3.30", "calculation": "a look by learned potentials", "values": {"volume": 19.81}, "minus_measured": {"volume": 0.67}, "vCPU_hours": 0.3, "longest_run": "The learned potentials MACE-MPA-0, PET-MAD, PET-OMat and PET-OMATPES, relaxation in each (12 atoms): 34 s on 4 vCPUs (AMD EPYC)", "time_is_shared_with": ["PET-MAD", "PET-OMATPES", "PET-OMat"]}, {"method": "PET-MAD (a learned potential that was trained on r²SCAN), at its own relaxed structure and not DFT's", "program": "UPET 0.3.1; MACE 0.3.16; ASE 3.30", "calculation": "a look by learned potentials", "values": {"volume": 19.55}, "minus_measured": {"volume": 0.41}, "vCPU_hours": 0.3, "longest_run": "The learned potentials MACE-MPA-0, PET-MAD, PET-OMat and PET-OMATPES, relaxation in each (12 atoms): 34 s on 4 vCPUs (AMD EPYC)", "time_is_shared_with": ["PET-OMATPES", "PET-OMat", "MACE-MPA-0"]}, {"method": "PET-OMat (a learned potential that was trained on PBE), at its own relaxed structure and not DFT's", "program": "UPET 0.3.1; MACE 0.3.16; ASE 3.30", "calculation": "a look by learned potentials", "values": {"volume": 19.72}, "minus_measured": {"volume": 0.58}, "vCPU_hours": 0.3, "longest_run": "The learned potentials MACE-MPA-0, PET-MAD, PET-OMat and PET-OMATPES, relaxation in each (12 atoms): 34 s on 4 vCPUs (AMD EPYC)", "time_is_shared_with": ["PET-MAD", "PET-OMATPES", "MACE-MPA-0"]}, {"method": "PET-OMATPES (a learned potential that was trained on r²SCAN), at its own relaxed structure and not DFT's", "program": "UPET 0.3.1; MACE 0.3.16; ASE 3.30", "calculation": "a look by learned potentials", "values": {"volume": 19.48}, "minus_measured": {"volume": 0.34}, "vCPU_hours": 0.3, "longest_run": "The learned potentials MACE-MPA-0, PET-MAD, PET-OMat and PET-OMATPES, relaxation in each (12 atoms): 34 s on 4 vCPUs (AMD EPYC)", "time_is_shared_with": ["PET-MAD", "PET-OMat", "MACE-MPA-0"]}], "the local density approximation": [{"method": "LDA", "program": "our DFT code", "values": {"volume": 18.3, "a": 3.32}, "minus_measured": {"volume": -0.84, "a": -0.05}, "volume_above_measured_percent": -4.4, "vCPU_hours": 0.033, "longest_run": "Our DFT code, LDA single point (4 atoms, 1,024 k-points, spin-polarised, light settings): 6 s on 4 vCPUs (AMD EPYC)"}], "GGAs": [{"method": "AM05", "program": "VASP 6.6.1", "values": {"volume": 18.9, "a": 3.356}, "minus_measured": {"volume": -0.24, "a": -0.014}, "volume_above_measured_percent": -1.2}, {"method": "BLYP", "program": "our DFT code", "values": {"volume": 20.63, "a": 3.455}, "minus_measured": {"volume": 1.49, "a": 0.085}, "volume_above_measured_percent": 7.8, "vCPU_hours": 0.043, "longest_run": "Our DFT code, BLYP relaxation (2 atoms, 5,324 k-points, 4 steps): 5 s on 4 vCPUs (AMD EPYC)"}, {"method": "PBE", "program": "VASP 6.6.1", "values": {"volume": 19.75, "a": 3.405}, "minus_measured": {"volume": 0.61, "a": 0.035}, "volume_above_measured_percent": 3.2}, {"method": "PBE", "program": "our DFT code", "values": {"volume": 19.75, "a": 3.405}, "minus_measured": {"volume": 0.61, "a": 0.035}, "volume_above_measured_percent": 3.2, "vCPU_hours": 0.042, "longest_run": "Our DFT code, PBE relaxation (2 atoms, 5,324 k-points, 4 steps): 5 s on 4 vCPUs (AMD EPYC)"}, {"method": "PBEsol", "program": "our DFT code", "values": {"volume": 18.9, "a": 3.356}, "minus_measured": {"volume": -0.24, "a": -0.014}, "volume_above_measured_percent": -1.2, "vCPU_hours": 0.053, "longest_run": "Our DFT code, PBEsol single point (4 atoms, 1,024 k-points, spin-polarised, light settings): 7 s on 4 vCPUs (AMD EPYC)"}, {"method": "PBEsol", "program": "VASP 6.6.1", "values": {"volume": 18.89, "a": 3.355}, "minus_measured": {"volume": -0.25, "a": -0.015}, "volume_above_measured_percent": -1.3}, {"method": "revPBE", "program": "our DFT code", "values": {"volume": 20.17, "a": 3.43}, "minus_measured": {"volume": 1.03, "a": 0.06}, "volume_above_measured_percent": 5.4, "vCPU_hours": 0.042, "longest_run": "Our DFT code, revPBE relaxation (2 atoms, 5,324 k-points, 4 steps): 5 s on 4 vCPUs (AMD EPYC)"}, {"method": "RPBE", "program": "our DFT code", "values": {"volume": 20.33, "a": 3.439}, "minus_measured": {"volume": 1.19, "a": 0.069}, "volume_above_measured_percent": 6.2, "vCPU_hours": 0.044, "longest_run": "Our DFT code, RPBE relaxation (2 atoms, 5,324 k-points, 4 steps): 5 s on 4 vCPUs (AMD EPYC)"}], "GGAs with dispersion forces": [{"method": "BEEF-vdW", "program": "VASP 6.6.1", "values": {"volume": 20.08, "a": 3.425}, "minus_measured": {"volume": 0.94, "a": 0.055}, "volume_above_measured_percent": 4.9}, {"method": "optB86b-vdW", "program": "VASP 6.6.1", "values": {"volume": 19.19, "a": 3.373}, "minus_measured": {"volume": 0.05, "a": 0.003}, "volume_above_measured_percent": 0.3}, {"method": "optB88-vdW", "program": "VASP 6.6.1", "values": {"volume": 19.5, "a": 3.391}, "minus_measured": {"volume": 0.36, "a": 0.021}, "volume_above_measured_percent": 1.9}, {"method": "PBE+D3", "program": "our DFT code", "values": {"volume": 18.94, "a": 3.358}, "minus_measured": {"volume": -0.2, "a": -0.012}, "volume_above_measured_percent": -1.0, "vCPU_hours": 0.053, "longest_run": "Our DFT code, PBE+D3 single point (4 atoms, 1,024 k-points, spin-polarised, light settings): 7 s on 4 vCPUs (AMD EPYC)"}, {"method": "rev-vdW-DF2", "program": "VASP 6.6.1", "values": {"volume": 19.26, "a": 3.377}, "minus_measured": {"volume": 0.12, "a": 0.007}, "volume_above_measured_percent": 0.7}, {"method": "revPBE+D3", "program": "our DFT code", "values": {"volume": 18.61, "a": 3.339}, "minus_measured": {"volume": -0.53, "a": -0.031}, "volume_above_measured_percent": -2.7, "vCPU_hours": 0.04, "longest_run": "Our DFT code, revPBE+D3 single point (4 atoms, 1,024 k-points, spin-polarised, light settings): 8 s on 4 vCPUs (AMD EPYC)"}, {"method": "rVV10", "program": "VASP 6.6.1", "values": {"volume": 20.01, "a": 3.421}, "minus_measured": {"volume": 0.87, "a": 0.051}, "volume_above_measured_percent": 4.6}, {"method": "vdW-DF-cx", "program": "VASP 6.6.1", "values": {"volume": 18.95, "a": 3.359}, "minus_measured": {"volume": -0.19, "a": -0.011}, "volume_above_measured_percent": -1.0}, {"method": "vdW-DF2", "program": "VASP 6.6.1", "values": {"volume": 21.17, "a": 3.485}, "minus_measured": {"volume": 2.03, "a": 0.115}, "volume_above_measured_percent": 10.6}, {"method": "vdW-DF3-opt2", "program": "VASP 6.6.1", "values": {"volume": 19.18, "a": 3.372}, "minus_measured": {"volume": 0.04, "a": 0.002}, "volume_above_measured_percent": 0.2}], "meta-GGAs": [{"method": "LAK", "program": "VASP 6.6.1", "values": {"volume": 20.11, "a": 3.426}, "minus_measured": {"volume": 0.97, "a": 0.056}, "volume_above_measured_percent": 5.1}, {"method": "MS2", "program": "VASP 6.6.1", "values": {"volume": 19.14, "a": 3.37}, "minus_measured": {"volume": 0.0, "a": 0.0}, "volume_above_measured_percent": 0.0}, {"method": "revTPSS", "program": "VASP 6.6.1", "values": {"volume": 19.08, "a": 3.367}, "minus_measured": {"volume": -0.06, "a": -0.003}, "volume_above_measured_percent": -0.3}, {"method": "r²SCAN", "program": "our DFT code", "values": {"volume": 19.38, "a": 3.384}, "minus_measured": {"volume": 0.24, "a": 0.014}, "volume_above_measured_percent": 1.3, "vCPU_hours": 0.084, "longest_run": "Our DFT code, r²SCAN single point (4 atoms, 1,024 k-points, spin-polarised, light settings): 22 s on 4 vCPUs (Intel Xeon)"}, {"method": "r²SCAN", "program": "VASP 6.6.1", "values": {"volume": 19.35, "a": 3.383}, "minus_measured": {"volume": 0.21, "a": 0.013}, "volume_above_measured_percent": 1.1}, {"method": "r²SCAN", "program": "ABINIT 10.8.3", "values": {"volume": 19.38, "a": 3.384}, "minus_measured": {"volume": 0.24, "a": 0.014}, "volume_above_measured_percent": 1.3}, {"method": "r²SCAN+D3", "program": "our DFT code", "values": {"volume": 19.02, "a": 3.363}, "minus_measured": {"volume": -0.12, "a": -0.007}, "volume_above_measured_percent": -0.6, "vCPU_hours": 0.069, "longest_run": "Our DFT code, r²SCAN+D3 single point (4 atoms, 1,024 k-points, spin-polarised, light settings): 17 s on 4 vCPUs (AMD EPYC)"}, {"method": "r²SCAN+D4", "program": "our DFT code", "values": {"volume": 19.18, "a": 3.372}, "minus_measured": {"volume": 0.04, "a": 0.002}, "volume_above_measured_percent": 0.2, "vCPU_hours": 0.058, "longest_run": "Our DFT code, r²SCAN+D4 single point (4 atoms, 1,024 k-points, spin-polarised, light settings): 10 s on 4 vCPUs (AMD EPYC)"}, {"method": "r²SCAN+rVV10", "program": "our DFT code", "values": {"volume": 19.13, "a": 3.37}, "minus_measured": {"volume": -0.01, "a": 0.0}, "volume_above_measured_percent": 0.0, "vCPU_hours": 0.07, "longest_run": "Our DFT code, r²SCAN+rVV10 relaxation (2 atoms, 5,488 k-points, 4 steps): 10 s on 4 vCPUs (AMD EPYC)"}, {"method": "SCAN", "program": "VASP 6.6.1", "values": {"volume": 18.87, "a": 3.354}, "minus_measured": {"volume": -0.27, "a": -0.016}, "volume_above_measured_percent": -1.4}], "hybrid functionals": [{"method": "B3LYP", "program": "our DFT code", "values": {"volume": 20.19, "a": 3.431}, "minus_measured": {"volume": 1.05, "a": 0.061}, "volume_above_measured_percent": 5.5, "vCPU_hours": 0.45, "longest_run": "Our DFT code, B3LYP relaxation (2 atoms, 1,024 k-points, 5 steps): 82 s on 16 vCPUs (AMD EPYC)"}, {"method": "HSE06", "program": "our DFT code", "values": {"volume": 19.53, "a": 3.393}, "minus_measured": {"volume": 0.39, "a": 0.023}, "volume_above_measured_percent": 2.1, "vCPU_hours": 0.52, "longest_run": "Our DFT code, HSE06 relaxation (2 atoms, 1,024 k-points, 4 steps): 97 s on 16 vCPUs (Intel Xeon)"}, {"method": "HSE06", "program": "VASP 6.6.1", "values": {"volume": 19.49, "a": 3.391}, "minus_measured": {"volume": 0.35, "a": 0.021}, "volume_above_measured_percent": 1.8}, {"method": "HSE06+D3", "program": "our DFT code", "values": {"volume": 18.5, "a": 3.332}, "minus_measured": {"volume": -0.64, "a": -0.038}, "volume_above_measured_percent": -3.3, "vCPU_hours": 0.38, "longest_run": "Our DFT code, HSE06+D3 relaxation (2 atoms, 1,024 k-points, 5 steps): 70 s on 16 vCPUs (AMD EPYC)"}, {"method": "HSEsol", "program": "our DFT code", "values": {"volume": 18.98, "a": 3.361}, "minus_measured": {"volume": -0.16, "a": -0.009}, "volume_above_measured_percent": -0.8, "vCPU_hours": 0.94, "longest_run": "Our DFT code, HSEsol relaxation (2 atoms, 1,024 k-points, 5 steps): 3.2 min on 16 vCPUs (Intel Xeon)"}, {"method": "PBE0", "program": "our DFT code", "values": {"volume": 19.52, "a": 3.392}, "minus_measured": {"volume": 0.38, "a": 0.022}, "volume_above_measured_percent": 2.0, "vCPU_hours": 0.89, "longest_run": "Our DFT code, PBE0 relaxation (2 atoms, 1,024 k-points, 4 steps): 3.0 min on 16 vCPUs (Intel Xeon)"}, {"method": "r²SCAN0", "program": "our DFT code", "values": {"volume": 19.3, "a": 3.38}, "minus_measured": {"volume": 0.16, "a": 0.01}, "volume_above_measured_percent": 0.9, "vCPU_hours": 1.5, "longest_run": "Our DFT code, r²SCAN0 relaxation (2 atoms, 1,024 k-points, 4 steps): 5.3 min on 16 vCPUs (AMD EPYC)"}, {"method": "r²SCANh", "program": "our DFT code", "values": {"volume": 19.34, "a": 3.382}, "minus_measured": {"volume": 0.2, "a": 0.012}, "volume_above_measured_percent": 1.1, "vCPU_hours": 0.5, "longest_run": "Our DFT code, r²SCANh relaxation (2 atoms, 1,024 k-points, 4 steps): 95 s on 16 vCPUs (Intel Xeon)"}]}, "without_a_value": [{"methods": ["r²SCAN-L in VASP"], "why": "Our set-up doesn't run it."}, {"methods": ["OFR2 in VASP"], "why": "Our set-up doesn't run it."}]}